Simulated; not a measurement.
{"formula": "IrGe", "space_group": "Pnma", "property": "Sommerfeld coefficient", "units": {"Sommerfeld coefficient": "mJ/(mol K²)"}, "notes": ["A measured coefficient includes the enhancement of the electrons' mass by phonons and by spin fluctuations.", "The measured volume is a single paper's, mostly at room temperature, and other papers' can differ from it by 1 or 2%.", "A value from a ground state's bands leaves out spin–orbit coupling.", "The starting structure is a measured one from the Crystallography Open Database, with 8 atoms in the primitive cell.", "A method without structure_from relaxed the crystal itself. Its time sums all of its runs on this crystal, with any search of magnetic orders. A method with structure_from starts from that ground state, whose runs its time leaves out, and so does one with relaxed_again_from, which then relaxes the crystal by its own method. Runs on elements and free atoms, which many crystals share, are mostly left out too. Machines differ, so like runs' times can differ severalfold. K-points are counted before symmetry."], "measured": [{"quantity": "Sommerfeld coefficient", "value": 3.53, "conditions": "below 6 K, from the heat capacity, on a polycrystal", "source": "Hirai et al., arXiv:1803.07238, 2018"}], "calculated": {"the local density approximation": [{"method": "LDA's bands alone, averaged over about 0.1 eV", "program": "our DFT code", "values": {"Sommerfeld coefficient": 2.62}, "minus_measured": {"Sommerfeld coefficient": -0.91}, "volume_above_measured_percent": -1.5, "vCPU_hours": 0.11, "longest_run": "Our DFT code, LDA relaxation (8 atoms, 320 k-points, 6 steps): 14 s on 4 vCPUs (AMD EPYC)"}], "GGAs": [{"method": "AM05's bands alone, averaged over about 0.1 eV", "program": "VASP 6.6.1", "values": {"Sommerfeld coefficient": 2.67}, "minus_measured": {"Sommerfeld coefficient": -0.86}, "volume_above_measured_percent": -0.5}, {"method": "BLYP's bands alone, averaged over about 0.1 eV", "program": "our DFT code", "values": {"Sommerfeld coefficient": 2.31}, "minus_measured": {"Sommerfeld coefficient": -1.22}, "volume_above_measured_percent": 12.1, "vCPU_hours": 0.082, "longest_run": "Our DFT code, BLYP relaxation (8 atoms, 320 k-points, 8 steps): 18 s on 4 vCPUs (AMD EPYC)"}, {"method": "PBE's bands alone, averaged over about 0.1 eV", "program": "VASP 6.6.1", "values": {"Sommerfeld coefficient": 2.75}, "minus_measured": {"Sommerfeld coefficient": -0.78}, "volume_above_measured_percent": 4.5}, {"method": "PBE's bands alone, averaged over about 0.1 eV", "program": "our DFT code", "values": {"Sommerfeld coefficient": 2.71}, "minus_measured": {"Sommerfeld coefficient": -0.82}, "volume_above_measured_percent": 4.2, "vCPU_hours": 0.073, "longest_run": "Our DFT code, PBE single point with band energies (8 atoms, 360 k-points, bands at 300 k-points): 15 s on 4 vCPUs (AMD EPYC)"}, {"method": "PBEsol's bands alone, averaged over about 0.1 eV", "program": "our DFT code", "values": {"Sommerfeld coefficient": 2.65}, "minus_measured": {"Sommerfeld coefficient": -0.88}, "volume_above_measured_percent": 0.3, "vCPU_hours": 0.08, "longest_run": "Our DFT code, PBEsol single point with band energies (8 atoms, 360 k-points, bands at 307 k-points): 16 s on 4 vCPUs (AMD EPYC)"}, {"method": "PBEsol's bands alone, averaged over about 0.1 eV", "program": "VASP 6.6.1", "values": {"Sommerfeld coefficient": 2.71}, "minus_measured": {"Sommerfeld coefficient": -0.82}, "volume_above_measured_percent": 0.4}, {"method": "revPBE's bands alone, averaged over about 0.1 eV", "program": "our DFT code", "values": {"Sommerfeld coefficient": 2.75}, "minus_measured": {"Sommerfeld coefficient": -0.78}, "volume_above_measured_percent": 5.4, "vCPU_hours": 0.082, "longest_run": "Our DFT code, revPBE relaxation (8 atoms, 320 k-points, 7 steps): 16 s on 4 vCPUs (AMD EPYC)"}, {"method": "RPBE's bands alone, averaged over about 0.1 eV", "program": "our DFT code", "values": {"Sommerfeld coefficient": 2.76}, "minus_measured": {"Sommerfeld coefficient": -0.77}, "volume_above_measured_percent": 5.9, "vCPU_hours": 0.079, "longest_run": "Our DFT code, RPBE relaxation (8 atoms, 320 k-points, 7 steps): 16 s on 4 vCPUs (AMD EPYC)"}], "GGAs with dispersion forces": [{"method": "BEEF-vdW's bands alone, averaged over about 0.1 eV", "program": "VASP 6.6.1", "values": {"Sommerfeld coefficient": 2.68}, "minus_measured": {"Sommerfeld coefficient": -0.85}, "volume_above_measured_percent": 5.4}, {"method": "optB86b-vdW's bands alone, averaged over about 0.1 eV", "program": "VASP 6.6.1", "values": {"Sommerfeld coefficient": 2.66}, "minus_measured": {"Sommerfeld coefficient": -0.87}, "volume_above_measured_percent": 2.5}, {"method": "optB88-vdW's bands alone, averaged over about 0.1 eV", "program": "VASP 6.6.1", "values": {"Sommerfeld coefficient": 2.61}, "minus_measured": {"Sommerfeld coefficient": -0.92}, "volume_above_measured_percent": 5.1}, {"method": "PBE+D3's bands alone, averaged over about 0.1 eV", "program": "our DFT code", "values": {"Sommerfeld coefficient": 2.62}, "minus_measured": {"Sommerfeld coefficient": -0.91}, "volume_above_measured_percent": 0.9, "vCPU_hours": 0.073, "longest_run": "Our DFT code, PBE+D3 single point with band energies (8 atoms, 360 k-points, bands at 307 k-points): 15 s on 4 vCPUs (AMD EPYC)"}, {"method": "rev-vdW-DF2's bands alone, averaged over about 0.1 eV", "program": "VASP 6.6.1", "values": {"Sommerfeld coefficient": 2.66}, "minus_measured": {"Sommerfeld coefficient": -0.87}, "volume_above_measured_percent": 2.9}, {"method": "revPBE+D3's bands alone, averaged over about 0.1 eV", "program": "our DFT code", "values": {"Sommerfeld coefficient": 2.57}, "minus_measured": {"Sommerfeld coefficient": -0.96}, "volume_above_measured_percent": -0.8, "vCPU_hours": 0.073, "longest_run": "Our DFT code, revPBE+D3 relaxation (8 atoms, 320 k-points, 7 steps): 15 s on 4 vCPUs (AMD EPYC)"}, {"method": "rVV10's bands alone, averaged over about 0.1 eV", "program": "VASP 6.6.1", "values": {"Sommerfeld coefficient": 2.77}, "minus_measured": {"Sommerfeld coefficient": -0.76}, "volume_above_measured_percent": 8.3}, {"method": "vdW-DF-cx's bands alone, averaged over about 0.1 eV", "program": "VASP 6.6.1", "values": {"Sommerfeld coefficient": 2.68}, "minus_measured": {"Sommerfeld coefficient": -0.85}, "volume_above_measured_percent": 0.9}, {"method": "vdW-DF2's bands alone, averaged over about 0.1 eV", "program": "VASP 6.6.1", "values": {"Sommerfeld coefficient": 2.24}, "minus_measured": {"Sommerfeld coefficient": -1.29}, "volume_above_measured_percent": 17.1}, {"method": "vdW-DF3-opt2's bands alone, averaged over about 0.1 eV", "program": "VASP 6.6.1", "values": {"Sommerfeld coefficient": 2.66}, "minus_measured": {"Sommerfeld coefficient": -0.87}, "volume_above_measured_percent": 2.6}], "meta-GGAs": [{"method": "LAK's bands alone, averaged over about 0.1 eV", "program": "VASP 6.6.1", "values": {"Sommerfeld coefficient": 2.45}, "minus_measured": {"Sommerfeld coefficient": -1.08}, "volume_above_measured_percent": 5.1}, {"method": "MS2's bands alone, averaged over about 0.1 eV", "program": "VASP 6.6.1", "values": {"Sommerfeld coefficient": 2.6}, "minus_measured": {"Sommerfeld coefficient": -0.93}, "volume_above_measured_percent": -0.9}, {"method": "OFR2's bands alone, averaged over about 0.1 eV", "program": "VASP 6.6.1", "values": {"Sommerfeld coefficient": 2.54}, "minus_measured": {"Sommerfeld coefficient": -0.99}, "volume_above_measured_percent": 1.0}, {"method": "revTPSS's bands alone, averaged over about 0.1 eV", "program": "VASP 6.6.1", "values": {"Sommerfeld coefficient": 2.52}, "minus_measured": {"Sommerfeld coefficient": -1.01}, "volume_above_measured_percent": -0.7}, {"method": "r²SCAN's bands alone, averaged over about 0.1 eV", "program": "our DFT code", "values": {"Sommerfeld coefficient": 2.45}, "minus_measured": {"Sommerfeld coefficient": -1.08}, "volume_above_measured_percent": 1.7, "vCPU_hours": 0.22, "longest_run": "Our DFT code, r²SCAN relaxation (8 atoms, 672 k-points, 6 steps): 67 s on 4 vCPUs (Intel Xeon Platinum 8259CL)"}, {"method": "r²SCAN's bands alone, averaged over about 0.1 eV", "program": "VASP 6.6.1", "values": {"Sommerfeld coefficient": 2.45}, "minus_measured": {"Sommerfeld coefficient": -1.08}, "volume_above_measured_percent": 1.8}, {"method": "r²SCAN's bands alone, averaged over about 0.1 eV", "program": "ABINIT 10.8.3", "values": {"Sommerfeld coefficient": 2.44}, "minus_measured": {"Sommerfeld coefficient": -1.09}, "volume_above_measured_percent": 2.3}, {"method": "r²SCAN+D3's bands alone, averaged over about 0.1 eV", "program": "our DFT code", "values": {"Sommerfeld coefficient": 2.38}, "minus_measured": {"Sommerfeld coefficient": -1.15}, "volume_above_measured_percent": 0.2, "vCPU_hours": 0.15, "longest_run": "Our DFT code, r²SCAN+D3 single point (8 atoms, 672 k-points): 16 s on 4 vCPUs (AMD EPYC)"}, {"method": "r²SCAN+D4's bands alone, averaged over about 0.1 eV", "program": "our DFT code", "values": {"Sommerfeld coefficient": 2.45}, "minus_measured": {"Sommerfeld coefficient": -1.08}, "volume_above_measured_percent": 0.7, "vCPU_hours": 0.15, "longest_run": "Our DFT code, r²SCAN+D4 single point (8 atoms, 672 k-points): 15 s on 4 vCPUs (AMD EPYC)"}, {"method": "r²SCAN+rVV10's bands alone, averaged over about 0.1 eV", "program": "our DFT code", "values": {"Sommerfeld coefficient": 2.42}, "minus_measured": {"Sommerfeld coefficient": -1.11}, "volume_above_measured_percent": 0.5, "vCPU_hours": 0.22, "longest_run": "Our DFT code, r²SCAN+rVV10 single point with density of states (8 atoms, 192 k-points, 1,536-point k-mesh for the density of states): 17 s on 16 vCPUs (Intel Xeon)"}, {"method": "r²SCAN-L's bands alone, averaged over about 0.1 eV", "program": "VASP 6.6.1", "values": {"Sommerfeld coefficient": 2.56}, "minus_measured": {"Sommerfeld coefficient": -0.97}, "volume_above_measured_percent": 4.1}, {"method": "SCAN's bands alone, averaged over about 0.1 eV", "program": "VASP 6.6.1", "values": {"Sommerfeld coefficient": 2.31}, "minus_measured": {"Sommerfeld coefficient": -1.22}, "volume_above_measured_percent": -0.2}]}}